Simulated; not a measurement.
{"formula": "PtAs2", "space_group": "Pa-3", "property": "formation and cohesive energy", "units": {"formation energy": "eV per atom", "cohesive energy": "eV per atom"}, "notes": ["A measured enthalpy of formation is usually for about 298 K, and from the elements in their standard states. It includes zero-point motion and the heat that the compound and its elements take up from 0 K, which a calculated formation energy leaves out.", "The measured volume is a single paper's, mostly at room temperature, and other papers' can differ from it by 1 or 2%.", "The starting structure is a measured one from the Crystallography Open Database, with 12 atoms in the primitive cell.", "A method without structure_from relaxed the crystal itself. Its time sums all of its runs on this crystal, with any search of magnetic orders. A method with structure_from starts from that ground state, whose runs its time leaves out, and so does one with relaxed_again_from, which then relaxes the crystal by its own method. Runs on elements and free atoms, which many crystals share, are mostly left out too. Machines differ, so like runs' times can differ severalfold. K-points are counted before symmetry."], "measured": [{"quantity": "enthalpy of formation", "value": -0.607, "conditions": "give or take 0.051, at 298 K, from decomposition pressures by torsion effusion, taken here to be of the form with space group Pa-3", "source": "Murray and Heyding, Canadian Journal of Chemistry, 1967"}, {"quantity": "cohesive energy", "value": 4.55, "conditions": "as an enthalpy, which we made from the first enthalpy of formation above and the elements' measured enthalpies of atomisation at 298 K", "source": "for the elements, Li, A Compendium of Geochemistry, 2000, Table I-2, mostly from the NBS tables of 1982; O'Hare et al., Argonne National Laboratory report CONF-880810-2, quoting Berkowitz", "remark": "Vibrations, and the free atoms' spin–orbit coupling, usually put such a value below the cohesive energy that is calculated without them, most of all with light or with heavy elements."}], "calculated": {"the local density approximation": [{"method": "LDA", "program": "our DFT code", "notes": ["Its PAW files were made for PBE, and in tests two programs' LDA formation energies typically differed by 0.01 eV per atom, and by 0.02 in oxides."], "values": {"formation energy": -0.567}, "minus_measured": {"formation energy": 0.04}, "volume_above_measured_percent": -1.2, "vCPU_hours": 0.15, "longest_run": "Our DFT code, LDA single point with band energies (12 atoms, 108 k-points, bands at 89 k-points): 36 s on 4 vCPUs (AMD EPYC)"}], "GGAs": [{"method": "AM05", "program": "VASP 6.6.1", "values": {"formation energy": -0.547}, "minus_measured": {"formation energy": 0.06}, "volume_above_measured_percent": 0.2}, {"method": "BLYP", "program": "our DFT code", "values": {"formation energy": -0.402}, "minus_measured": {"formation energy": 0.205}, "volume_above_measured_percent": 11.7, "vCPU_hours": 0.24, "longest_run": "Our DFT code, BLYP single point with band energies (12 atoms, 250 k-points, bands at 60 k-points): 32 s on 4 vCPUs (AMD EPYC)"}, {"method": "PBE", "program": "VASP 6.6.1", "values": {"formation energy": -0.514}, "minus_measured": {"formation energy": 0.093}, "volume_above_measured_percent": 4.8}, {"method": "PBE", "program": "our DFT code", "values": {"formation energy": -0.517}, "minus_measured": {"formation energy": 0.09}, "volume_above_measured_percent": 4.6, "vCPU_hours": 0.23, "longest_run": "Our DFT code, PBE single point with band energies (12 atoms, 5×5×5 k-mesh, bands at 52 k-points): 33 s on 4 vCPUs (Intel Xeon)"}, {"method": "PBEsol", "program": "our DFT code", "values": {"formation energy": -0.551}, "minus_measured": {"formation energy": 0.056}, "volume_above_measured_percent": 0.7, "vCPU_hours": 0.14, "longest_run": "Our DFT code, PBEsol single point with band energies (12 atoms, 108 k-points, bands at 89 k-points): 33 s on 4 vCPUs (AMD EPYC)"}, {"method": "PBEsol", "program": "VASP 6.6.1", "values": {"formation energy": -0.549}, "minus_measured": {"formation energy": 0.058}, "volume_above_measured_percent": 0.6}, {"method": "revPBE", "program": "our DFT code", "values": {"formation energy": -0.46}, "minus_measured": {"formation energy": 0.147}, "volume_above_measured_percent": 6.0, "vCPU_hours": 0.23, "longest_run": "Our DFT code, revPBE single point with band energies (12 atoms, 250 k-points, bands at 70 k-points): 38 s on 4 vCPUs (AMD EPYC)"}, {"method": "RPBE", "program": "our DFT code", "values": {"formation energy": -0.443}, "minus_measured": {"formation energy": 0.164}, "volume_above_measured_percent": 6.6, "vCPU_hours": 0.21, "longest_run": "Our DFT code, RPBE single point with band energies (12 atoms, 250 k-points, bands at 70 k-points): 37 s on 4 vCPUs (AMD EPYC)"}], "GGAs with dispersion forces": [{"method": "BEEF-vdW", "program": "VASP 6.6.1", "values": {"formation energy": -0.424}, "minus_measured": {"formation energy": 0.183}, "volume_above_measured_percent": 7.0, "notes_on_the_results": {"notes": ["Its formation energy is from fcc Pt (space group Fm-3m, ferromagnetic in BEEF-vdW, unlike the real metal) and grey As (space group R-3m)."]}}, {"method": "optB86b-vdW", "program": "VASP 6.6.1", "values": {"formation energy": -0.507}, "minus_measured": {"formation energy": 0.1}, "volume_above_measured_percent": 2.9}, {"method": "optB88-vdW", "program": "VASP 6.6.1", "values": {"formation energy": -0.489}, "minus_measured": {"formation energy": 0.118}, "volume_above_measured_percent": 5.3}, {"method": "PBE+D3", "program": "our DFT code", "values": {"formation energy": -0.531}, "minus_measured": {"formation energy": 0.076}, "volume_above_measured_percent": 1.2, "vCPU_hours": 0.25, "longest_run": "Our DFT code, PBE+D3 relaxation (12 atoms, 5×5×5 k-mesh, 5 steps): 87 s on 4 vCPUs (Intel Xeon)"}, {"method": "rev-vdW-DF2", "program": "VASP 6.6.1", "values": {"formation energy": -0.501}, "minus_measured": {"formation energy": 0.106}, "volume_above_measured_percent": 3.4}, {"method": "revPBE+D3", "program": "our DFT code", "values": {"formation energy": -0.534}, "minus_measured": {"formation energy": 0.073}, "volume_above_measured_percent": -0.5, "vCPU_hours": 0.15, "longest_run": "Our DFT code, revPBE+D3 single point with band energies (12 atoms, 108 k-points, bands at 88 k-points): 38 s on 4 vCPUs (AMD EPYC)"}, {"method": "rVV10", "program": "VASP 6.6.1", "values": {"formation energy": -0.452}, "minus_measured": {"formation energy": 0.155}, "volume_above_measured_percent": 8.9}, {"method": "vdW-DF-cx", "program": "VASP 6.6.1", "values": {"formation energy": -0.52}, "minus_measured": {"formation energy": 0.087}, "volume_above_measured_percent": 1.4}, {"method": "vdW-DF2", "program": "VASP 6.6.1", "values": {"formation energy": -0.366}, "minus_measured": {"formation energy": 0.241}, "volume_above_measured_percent": 17.4}, {"method": "vdW-DF3-opt2", "program": "VASP 6.6.1", "values": {"formation energy": -0.503}, "minus_measured": {"formation energy": 0.104}, "volume_above_measured_percent": 3.1}], "meta-GGAs": [{"method": "LAK", "program": "VASP 6.6.1", "notes": ["Its formation energy is from fcc Pt (space group Fm-3m, ferromagnetic in LAK, unlike the real metal) and grey As (space group R-3m)."], "values": {"formation energy": -0.516}, "minus_measured": {"formation energy": 0.091}, "volume_above_measured_percent": 6.4}, {"method": "MS2", "program": "VASP 6.6.1", "values": {"formation energy": -0.576}, "minus_measured": {"formation energy": 0.031}, "volume_above_measured_percent": -0.5}, {"method": "OFR2", "program": "VASP 6.6.1", "notes": ["In our tests this functional took one or more elements, which it isn't run on, to energies that seem too low by over 0.1 eV per atom. A compound could do the same."], "values": {"formation energy": -0.586}, "minus_measured": {"formation energy": 0.021}, "volume_above_measured_percent": 1.0}, {"method": "revTPSS", "program": "VASP 6.6.1", "notes": ["In our tests this functional took one or more elements, which it isn't run on, to energies that seem too low by over 0.1 eV per atom. A compound could do the same."], "values": {"formation energy": -0.477}, "minus_measured": {"formation energy": 0.13}, "volume_above_measured_percent": 1.0}, {"method": "r²SCAN", "program": "our DFT code", "values": {"formation energy": -0.592, "cohesive energy": 4.4}, "minus_measured": {"formation energy": 0.015, "cohesive energy": -0.15}, "volume_above_measured_percent": 2.1, "vCPU_hours": 0.17, "longest_run": "Our DFT code, r²SCAN single point with band energies (12 atoms, 5×5×5 k-mesh, bands at 53 k-points): 35 s on 4 vCPUs (AMD EPYC)"}, {"method": "r²SCAN", "program": "VASP 6.6.1", "values": {"formation energy": -0.595, "cohesive energy": 4.38}, "minus_measured": {"formation energy": 0.012, "cohesive energy": -0.17}, "volume_above_measured_percent": 2.1}, {"method": "r²SCAN", "program": "ABINIT 10.8.3", "values": {"formation energy": -0.589}, "minus_measured": {"formation energy": 0.018}, "volume_above_measured_percent": 2.1}, {"method": "r²SCAN+D3", "program": "our DFT code", "values": {"formation energy": -0.613}, "minus_measured": {"formation energy": -0.006}, "volume_above_measured_percent": 0.6, "vCPU_hours": 0.18, "longest_run": "Our DFT code, r²SCAN+D3 single point with band energies (12 atoms, 108 k-points, bands at 66 k-points): 36 s on 4 vCPUs (AMD EPYC)"}, {"method": "r²SCAN+D4", "program": "our DFT code", "values": {"formation energy": -0.612}, "minus_measured": {"formation energy": -0.005}, "volume_above_measured_percent": 1.1, "vCPU_hours": 0.19, "longest_run": "Our DFT code, r²SCAN+D4 single point with band energies (12 atoms, 108 k-points, bands at 66 k-points): 35 s on 4 vCPUs (AMD EPYC)"}, {"method": "r²SCAN+rVV10", "program": "our DFT code", "values": {"formation energy": -0.599, "cohesive energy": 4.68}, "minus_measured": {"formation energy": 0.008, "cohesive energy": 0.13}, "volume_above_measured_percent": 1.2, "vCPU_hours": 0.23, "longest_run": "Our DFT code, r²SCAN+rVV10 single point with band energies (12 atoms, 108 k-points, bands at 36 k-points): 30 s on 4 vCPUs (AMD EPYC)"}, {"method": "r²SCAN-L", "program": "VASP 6.6.1", "notes": ["In our tests this functional took one or more elements, which it isn't run on, to energies that seem too low by over 0.1 eV per atom. A compound could do the same."], "values": {"formation energy": -0.506}, "minus_measured": {"formation energy": 0.101}, "volume_above_measured_percent": 4.7}, {"method": "SCAN", "program": "VASP 6.6.1", "notes": ["Its formation energy is from fcc Pt (space group Fm-3m, ferromagnetic in SCAN, unlike the real metal) and grey As (space group R-3m)."], "values": {"formation energy": -0.699}, "minus_measured": {"formation energy": -0.092}, "volume_above_measured_percent": 0.1}, {"method": "r²SCAN+rVV10, corrected for spin–orbit coupling", "program": "our DFT code", "structure_from": "r²SCAN+rVV10", "spin_orbit_shift_from": {"formation energy": "r²SCAN+rVV10+SOC in our DFT code"}, "values": {"formation energy": -0.593}, "minus_measured": {"formation energy": 0.014}, "vCPU_hours": 0.2, "longest_run": "Our DFT code, r²SCAN+rVV10+SOC single point with band energies (12 atoms, 54 k-points, bands at 10 k-points): 23 s on 16 vCPUs (AMD EPYC)"}, {"method": "r²SCAN, corrected for spin–orbit coupling", "program": "our DFT code", "structure_from": "r²SCAN", "spin_orbit_shift_from": {"formation energy": "r²SCAN+SOC in our DFT code"}, "values": {"formation energy": -0.587}, "minus_measured": {"formation energy": 0.02}, "vCPU_hours": 0.24, "longest_run": "Our DFT code, r²SCAN+SOC single point with band energies (12 atoms, 54 k-points, bands at 10 k-points): 30 s on 16 vCPUs (AMD EPYC)"}], "hybrid functionals": [{"method": "B3LYP", "program": "our DFT code", "values": {"formation energy": -0.52}, "minus_measured": {"formation energy": 0.087}, "volume_above_measured_percent": 6.3, "vCPU_hours": 5.3, "longest_run": "Our DFT code, B3LYP relaxation (12 atoms, 128 k-points, 5 steps): 7.3 min on 16 vCPUs (AMD EPYC)", "notes_on_the_results": {"notes": ["Its formation energy is from fcc Pt (space group Fm-3m, ferromagnetic in the lowest state that our search found in B3LYP, unlike the real metal) and grey As (space group R-3m)."]}}, {"method": "HSE06", "program": "our DFT code", "notes": ["Its formation energy is from fcc Pt (space group Fm-3m, ferromagnetic in the lowest state that our search found in HSE06, unlike the real metal; the moments lower it by about 40 meV per atom) and grey As (space group R-3m)."], "values": {"formation energy": -0.653}, "minus_measured": {"formation energy": -0.046}, "volume_above_measured_percent": 0.7, "vCPU_hours": 2.5, "longest_run": "Our DFT code, HSE06 relaxation (12 atoms, 54 k-points, 4 steps): 2.1 min on 16 vCPUs (AMD EPYC)"}, {"method": "HSE06", "program": "VASP 6.6.1", "notes": ["Its formation energy is from fcc Pt (space group Fm-3m, ferromagnetic in the lowest state that our search found in HSE06, unlike the real metal; the moments lower it by about 40 meV per atom) and grey As (space group R-3m)."], "values": {"formation energy": -0.678}, "minus_measured": {"formation energy": -0.071}, "volume_above_measured_percent": 0.4}, {"method": "HSE06+D3", "program": "our DFT code", "values": {"formation energy": -0.685}, "minus_measured": {"formation energy": -0.078}, "volume_above_measured_percent": -3.1, "vCPU_hours": 2.8, "longest_run": "Our DFT code, HSE06 single point with band energies (12 atoms, 5×5×5 k-mesh, bands at 7 k-points): 4.3 min on 16 vCPUs (AMD EPYC)", "notes_on_the_results": {"notes": ["Its formation energy is from fcc Pt (space group Fm-3m, ferromagnetic in the lowest state that our search found in HSE06+D3, unlike the real metal; the moments lower it by about 40 meV per atom) and grey As (space group R-3m)."]}}, {"method": "HSEsol", "program": "our DFT code", "values": {"formation energy": -0.704}, "minus_measured": {"formation energy": -0.097}, "volume_above_measured_percent": -1.5, "vCPU_hours": 3.1, "longest_run": "Our DFT code, HSEsol single point with band energies (12 atoms, 5×5×5 k-mesh, bands at 7 k-points): 4.1 min on 16 vCPUs (AMD EPYC)", "notes_on_the_results": {"notes": ["Its formation energy is from fcc Pt (space group Fm-3m, ferromagnetic in the lowest state that our search found in HSEsol, unlike the real metal) and black As (space group Cmce; HSEsol puts this form 19 meV per atom lower than grey As)."]}}, {"method": "PBE0", "program": "our DFT code", "values": {"formation energy": -0.662}, "minus_measured": {"formation energy": -0.055}, "volume_above_measured_percent": 0.6, "vCPU_hours": 2.2, "longest_run": "Our DFT code, PBE0 single point (12 atoms, 54 k-points, spin-polarised): 2.5 min on 16 vCPUs (AMD EPYC)", "notes_on_the_results": {"notes": ["Its formation energy is from fcc Pt (space group Fm-3m, ferromagnetic in the lowest state that our search found in PBE0, unlike the real metal) and grey As (space group R-3m)."]}}, {"method": "r²SCANh", "program": "our DFT code", "values": {"formation energy": -0.641}, "minus_measured": {"formation energy": -0.034}, "volume_above_measured_percent": 1.0, "vCPU_hours": 2.5, "longest_run": "Our DFT code, r²SCANh relaxation (12 atoms, 54 k-points, 4 steps): 2.9 min on 16 vCPUs (AMD EPYC)", "notes_on_the_results": {"notes": ["Its formation energy is from fcc Pt (space group Fm-3m, ferromagnetic in the lowest state that our search found in r²SCANh, unlike the real metal) and grey As (space group R-3m)."]}}, {"method": "HSE06, corrected for spin–orbit coupling", "program": "our DFT code", "structure_from": "HSE06", "spin_orbit_shift_from": {"formation energy": "r²SCAN+SOC in our DFT code"}, "notes": ["Its formation energy is from fcc Pt (space group Fm-3m, ferromagnetic in the lowest state that our search found in HSE06, unlike the real metal; the moments lower it by about 40 meV per atom) and grey As (space group R-3m)."], "values": {"formation energy": -0.648}, "minus_measured": {"formation energy": -0.041}, "vCPU_hours": 1.9, "longest_run": "Our DFT code, HSE06+SOC single point with band energies (12 atoms, 3×3×3 k-mesh, bands at 3 k-points): 3.2 min on 32 vCPUs (Intel Xeon)"}]}, "notes_on_the_results": {"notes_on_several_methods": [{"methods": ["r²SCAN", "r²SCAN, corrected for spin–orbit coupling"], "note": "Its formation energy is from fcc Pt (space group Fm-3m) and black As (space group Cmce, not its usual form)."}]}}